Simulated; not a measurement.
{"formula": "CuCl2", "space_group": "C2/m", "property": "cell", "units": {"volume": "Å³ per atom", "a": "Å", "b": "Å", "c": "Å", "β": "degrees"}, "notes": ["The measured volume is a single paper's, mostly at room temperature, and other papers' can differ from it by 1 or 2%.", "A calculated cell leaves out zero-point and thermal expansion, unless its method names them.", "The starting structure is a measured one from the Crystallography Open Database, with 3 atoms in the primitive cell.", "The ground states with a U are in r²SCAN+U+rVV10 (U = 3 eV on Cu).", "Each ground state has the lowest of a few collinear magnetic orders, which needn't be the real crystal's.", "The measured cell has been carried to the calculated one's setting, which needn't be its paper's.", "A method without structure_from relaxed the crystal itself. Its time sums all of its runs on this crystal, with any search of magnetic orders. A method with structure_from starts from that ground state, whose runs its time leaves out, and so does one with relaxed_again_from, which then relaxes the crystal by its own method. Runs on elements and free atoms, which many crystals share, are mostly left out too. Machines differ, so like runs' times can differ severalfold. K-points are counted before symmetry."], "caution": "Some of these results are doubtful; see the notes after them.", "measured": [{"quantity": "volume", "value": 21.92, "conditions": "at an unlisted temperature", "source": "Burns and Hawthorne, American Mineralogist 78, 187, 1993; COD 9001506"}, {"quantity": "a", "value": 6.904, "conditions": "at an unlisted temperature", "source": "Burns and Hawthorne, American Mineralogist 78, 187, 1993; COD 9001506"}, {"quantity": "b", "value": 3.299, "conditions": "at an unlisted temperature", "source": "Burns and Hawthorne, American Mineralogist 78, 187, 1993; COD 9001506"}, {"quantity": "c", "value": 6.635, "conditions": "at an unlisted temperature", "source": "Burns and Hawthorne, American Mineralogist 78, 187, 1993; COD 9001506"}, {"quantity": "β", "value": 119.5, "conditions": "at an unlisted temperature", "source": "Burns and Hawthorne, American Mineralogist 78, 187, 1993; COD 9001506"}], "calculated": {"learned potentials": [{"method": "MACE-MPA-0 (a learned potential that was trained on PBE), at its own relaxed structure and not DFT's", "program": "UPET 0.3.1; MACE 0.3.16; ASE 3.30", "calculation": "a look by learned potentials", "notes": ["If its parts are held together only weakly, the volume can be far off, since the energy then changes little with the gaps between them and no potential has dispersion."], "values": {"volume": 28.03}, "minus_measured": {"volume": 6.11}, "vCPU_hours": 0.28, "longest_run": "The learned potentials MACE-MPA-0, PET-MAD, PET-OMat and PET-OMATPES, relaxation in each (16 atoms): 39 s on 4 vCPUs (AMD EPYC)", "time_is_shared_with": ["PET-OMATPES", "PET-OMat"]}, {"method": "PET-OMat (a learned potential that was trained on PBE), at its own relaxed structure and not DFT's", "program": "UPET 0.3.1; MACE 0.3.16; ASE 3.30", "calculation": "a look by learned potentials", "notes": ["If its parts are held together only weakly, the volume can be far off, since the energy then changes little with the gaps between them and no potential has dispersion."], "values": {"volume": 25.48}, "minus_measured": {"volume": 3.56}, "vCPU_hours": 0.28, "longest_run": "The learned potentials MACE-MPA-0, PET-MAD, PET-OMat and PET-OMATPES, relaxation in each (16 atoms): 39 s on 4 vCPUs (AMD EPYC)", "time_is_shared_with": ["PET-OMATPES", "MACE-MPA-0"]}, {"method": "PET-OMATPES (a learned potential that was trained on r²SCAN), at its own relaxed structure and not DFT's", "program": "UPET 0.3.1; MACE 0.3.16; ASE 3.30", "calculation": "a look by learned potentials", "notes": ["If its parts are held together only weakly, the volume can be far off, since the energy then changes little with the gaps between them and no potential has dispersion."], "values": {"volume": 22.53}, "minus_measured": {"volume": 0.61}, "vCPU_hours": 0.28, "longest_run": "The learned potentials MACE-MPA-0, PET-MAD, PET-OMat and PET-OMATPES, relaxation in each (16 atoms): 39 s on 4 vCPUs (AMD EPYC)", "time_is_shared_with": ["PET-OMat", "MACE-MPA-0"]}], "the local density approximation": [{"method": "LDA", "program": "our DFT code", "values": {"volume": 19.23, "a": 6.643, "b": 3.224, "c": 6.447, "β": 123.31}, "minus_measured": {"volume": -2.69, "a": -0.261, "b": -0.075, "c": -0.188, "β": 3.81}, "volume_above_measured_percent": -12.3, "magnetic_order": "none", "vCPU_hours": 0.57, "longest_run": "Our DFT code, LDA relaxation (6 atoms, 2,058 k-points, spin-polarised, 5 steps): 47 s on 16 vCPUs (Intel Xeon)"}], "GGAs": [{"method": "BLYP", "program": "our DFT code", "caution": "Some of these results are doubtful; see the notes after them.", "values": {"volume": 94.8}, "minus_measured": {"volume": 72.88}, "volume_above_measured_percent": 332.5, "magnetic_order": "antiferromagnetic", "vCPU_hours": 1.1, "longest_run": "Our DFT code, BLYP relaxation, unconverged (3 atoms, 648 k-points, spin-polarised, 30 steps): 4.6 min on 4 vCPUs (Intel Xeon)", "notes_on_the_results": {"notes": ["Its relaxation moved far from the starting structure, so its bonding may differ from the real crystal's."]}}, {"method": "PBE", "program": "VASP 6.6.1", "caution": "Some of these results are doubtful; see the notes after them.", "values": {"volume": 27.94, "a": 7.927, "b": 3.301, "c": 7.944, "β": 126.24}, "minus_measured": {"volume": 6.02, "a": 1.023, "b": 0.002, "c": 1.309, "β": 6.74}, "volume_above_measured_percent": 27.4, "magnetic_order": "antiferromagnetic"}, {"method": "PBE", "program": "our DFT code", "caution": "Some of these results are doubtful; see the notes after them.", "values": {"volume": 28.3, "a": 7.898, "b": 3.3, "c": 7.907, "β": 124.54}, "minus_measured": {"volume": 6.38, "a": 0.994, "b": 0.001, "c": 1.272, "β": 5.04}, "volume_above_measured_percent": 29.1, "magnetic_order": "antiferromagnetic", "vCPU_hours": 0.69, "longest_run": "Our DFT code, PBE relaxation (3 atoms, 648 k-points, spin-polarised, 10 steps): 28 s on 4 vCPUs (AMD EPYC)"}, {"method": "PBEsol", "program": "our DFT code", "values": {"volume": 22.32, "a": 6.937, "b": 3.257, "c": 7.004, "β": 122.17}, "minus_measured": {"volume": 0.4, "a": 0.033, "b": -0.042, "c": 0.369, "β": 2.67}, "volume_above_measured_percent": 1.8, "magnetic_order": "antiferromagnetic", "vCPU_hours": 0.82, "longest_run": "Our DFT code, PBEsol relaxation (3 atoms, 648 k-points, spin-polarised, 9 steps): 26 s on 4 vCPUs (AMD EPYC)"}, {"method": "PBEsol", "program": "VASP 6.6.1", "values": {"volume": 22.29, "a": 6.932, "b": 3.258, "c": 6.997, "β": 122.2}, "minus_measured": {"volume": 0.37, "a": 0.028, "b": -0.041, "c": 0.362, "β": 2.7}, "volume_above_measured_percent": 1.7, "magnetic_order": "antiferromagnetic"}, {"method": "revPBE", "program": "our DFT code", "caution": "Some of these results are doubtful; see the notes after them.", "values": {"volume": 45.0}, "minus_measured": {"volume": 23.08}, "volume_above_measured_percent": 105.3, "magnetic_order": "antiferromagnetic", "vCPU_hours": 1.1, "longest_run": "Our DFT code, revPBE relaxation, unconverged (3 atoms, 324 k-points, spin-polarised, 30 steps): 97 s on 4 vCPUs (AMD EPYC)", "notes_on_the_results": {"notes": ["Its relaxed structure has space group Immm, to within 0.1 Å."]}}, {"method": "RPBE", "program": "our DFT code", "caution": "Some of these results are doubtful; see the notes after them.", "values": {"volume": 38.94}, "minus_measured": {"volume": 17.02}, "volume_above_measured_percent": 77.7, "magnetic_order": "antiferromagnetic", "vCPU_hours": 0.92, "longest_run": "Our DFT code, RPBE relaxation (3 atoms, 324 k-points, spin-polarised, 29 steps): 74 s on 4 vCPUs (AMD EPYC)", "notes_on_the_results": {"notes": ["Its relaxed structure has space group Immm, to within 0.1 Å."]}}], "GGAs with dispersion forces": [{"method": "BEEF-vdW", "program": "VASP 6.6.1", "values": {"volume": 25.88, "a": 7.806, "b": 3.341, "c": 7.287, "β": 125.2}, "minus_measured": {"volume": 3.96, "a": 0.902, "b": 0.042, "c": 0.652, "β": 5.7}, "volume_above_measured_percent": 18.1, "magnetic_order": "antiferromagnetic"}, {"method": "optB86b-vdW", "program": "VASP 6.6.1", "values": {"volume": 21.54, "a": 6.883, "b": 3.296, "c": 6.638, "β": 120.87}, "minus_measured": {"volume": -0.38, "a": -0.021, "b": -0.003, "c": 0.003, "β": 1.37}, "volume_above_measured_percent": -1.7, "magnetic_order": "antiferromagnetic"}, {"method": "optB88-vdW", "program": "VASP 6.6.1", "values": {"volume": 21.89, "a": 6.963, "b": 3.316, "c": 6.659, "β": 121.31}, "minus_measured": {"volume": -0.03, "a": 0.059, "b": 0.017, "c": 0.024, "β": 1.81}, "volume_above_measured_percent": -0.1, "magnetic_order": "antiferromagnetic"}, {"method": "PBE+D3", "program": "our DFT code", "values": {"volume": 21.7, "a": 6.919, "b": 3.292, "c": 6.668, "β": 120.99}, "minus_measured": {"volume": -0.22, "a": 0.015, "b": -0.007, "c": 0.033, "β": 1.49}, "volume_above_measured_percent": -1.0, "magnetic_order": "antiferromagnetic", "vCPU_hours": 1.1, "longest_run": "Our DFT code, PBE+D3 single point with band energies (12 atoms, 192 k-points, bands at 136 k-points, spin-polarised): 96 s on 16 vCPUs (Intel Xeon)"}, {"method": "rev-vdW-DF2", "program": "VASP 6.6.1", "values": {"volume": 21.76, "a": 6.945, "b": 3.3, "c": 6.669, "β": 121.32}, "minus_measured": {"volume": -0.16, "a": 0.041, "b": 0.001, "c": 0.034, "β": 1.82}, "volume_above_measured_percent": -0.7, "magnetic_order": "antiferromagnetic"}, {"method": "revPBE+D3", "program": "our DFT code", "values": {"volume": 20.87, "a": 6.76, "b": 3.301, "c": 6.527, "β": 120.72}, "minus_measured": {"volume": -1.05, "a": -0.144, "b": 0.002, "c": -0.108, "β": 1.22}, "volume_above_measured_percent": -4.8, "magnetic_order": "antiferromagnetic", "vCPU_hours": 0.52, "longest_run": "Our DFT code, revPBE+D3 single point with band energies (12 atoms, 192 k-points, bands at 250 k-points, spin-polarised): 36 s on 16 vCPUs (AMD EPYC)"}, {"method": "rVV10", "program": "VASP 6.6.1", "values": {"volume": 21.82, "a": 6.987, "b": 3.336, "c": 6.637, "β": 122.21}, "minus_measured": {"volume": -0.1, "a": 0.083, "b": 0.037, "c": 0.002, "β": 2.71}, "volume_above_measured_percent": -0.5, "magnetic_order": "antiferromagnetic"}, {"method": "vdW-DF-cx", "program": "VASP 6.6.1", "values": {"volume": 21.52, "a": 6.814, "b": 3.282, "c": 6.679, "β": 120.16}, "minus_measured": {"volume": -0.4, "a": -0.09, "b": -0.017, "c": 0.044, "β": 0.66}, "volume_above_measured_percent": -1.8, "magnetic_order": "antiferromagnetic"}, {"method": "vdW-DF2", "program": "VASP 6.6.1", "values": {"volume": 24.34, "a": 7.452, "b": 3.406, "c": 6.954, "β": 124.14}, "minus_measured": {"volume": 2.42, "a": 0.548, "b": 0.107, "c": 0.319, "β": 4.64}, "volume_above_measured_percent": 11.1, "magnetic_order": "antiferromagnetic"}, {"method": "vdW-DF3-opt2", "program": "VASP 6.6.1", "values": {"volume": 21.3, "a": 6.871, "b": 3.294, "c": 6.592, "β": 121.05}, "minus_measured": {"volume": -0.62, "a": -0.033, "b": -0.005, "c": -0.043, "β": 1.55}, "volume_above_measured_percent": -2.8, "magnetic_order": "antiferromagnetic"}], "meta-GGAs": [{"method": "LAK", "program": "VASP 6.6.1", "values": {"volume": 22.65, "a": 7.119, "b": 3.334, "c": 6.687, "β": 121.12}, "minus_measured": {"volume": 0.73, "a": 0.215, "b": 0.035, "c": 0.052, "β": 1.62}, "volume_above_measured_percent": 3.3, "magnetic_order": "antiferromagnetic"}, {"method": "MS2", "program": "VASP 6.6.1", "values": {"volume": 23.75, "a": 7.043, "b": 3.296, "c": 7.043, "β": 119.36}, "minus_measured": {"volume": 1.83, "a": 0.139, "b": -0.003, "c": 0.408, "β": -0.14}, "volume_above_measured_percent": 8.4, "magnetic_order": "antiferromagnetic"}, {"method": "revTPSS", "program": "VASP 6.6.1", "caution": "Some of these results are doubtful; see the notes after them.", "values": {"volume": 28.35, "a": 6.988, "b": 3.295, "c": 8.657, "β": 121.42}, "minus_measured": {"volume": 6.43, "a": 0.084, "b": -0.004, "c": 2.022, "β": 1.92}, "volume_above_measured_percent": 29.3, "magnetic_order": "antiferromagnetic", "notes_on_the_results": {"notes": ["Its relaxation moved far from the starting structure, so its bonding may differ from the real crystal's."]}}, {"method": "r²SCAN", "program": "our DFT code", "values": {"volume": 22.87, "a": 6.972, "b": 3.295, "c": 6.844, "β": 119.22}, "minus_measured": {"volume": 0.95, "a": 0.068, "b": -0.004, "c": 0.209, "β": -0.28}, "volume_above_measured_percent": 4.3, "magnetic_order": "antiferromagnetic", "vCPU_hours": 0.69, "longest_run": "Our DFT code, r²SCAN single point with band energies (12 atoms, 200 k-points, bands at 156 k-points, spin-polarised): 29 s on 16 vCPUs (AMD EPYC)"}, {"method": "r²SCAN", "program": "VASP 6.6.1", "values": {"volume": 22.79, "a": 6.964, "b": 3.293, "c": 6.842, "β": 119.36}, "minus_measured": {"volume": 0.87, "a": 0.06, "b": -0.006, "c": 0.207, "β": -0.14}, "volume_above_measured_percent": 4.0, "magnetic_order": "antiferromagnetic"}, {"method": "r²SCAN", "program": "ABINIT 10.8.3", "values": {"volume": 22.87, "a": 6.983, "b": 3.301, "c": 6.845, "β": 119.57}, "minus_measured": {"volume": 0.95, "a": 0.079, "b": 0.002, "c": 0.21, "β": 0.07}, "volume_above_measured_percent": 4.3, "magnetic_order": "antiferromagnetic"}, {"method": "r²SCAN+D3", "program": "our DFT code", "values": {"volume": 21.35, "a": 6.8, "b": 3.288, "c": 6.571, "β": 119.31}, "minus_measured": {"volume": -0.57, "a": -0.104, "b": -0.011, "c": -0.064, "β": -0.19}, "volume_above_measured_percent": -2.6, "magnetic_order": "antiferromagnetic", "vCPU_hours": 0.92, "longest_run": "Our DFT code, r²SCAN+D3 single point with band energies (12 atoms, 216 k-points, bands at 181 k-points, spin-polarised): 95 s on 16 vCPUs (Intel Xeon)"}, {"method": "r²SCAN+D4", "program": "our DFT code", "values": {"volume": 21.63, "a": 6.84, "b": 3.29, "c": 6.619, "β": 119.39}, "minus_measured": {"volume": -0.29, "a": -0.064, "b": -0.009, "c": -0.016, "β": -0.11}, "volume_above_measured_percent": -1.3, "magnetic_order": "antiferromagnetic", "vCPU_hours": 0.67, "longest_run": "Our DFT code, r²SCAN+D4 relaxation (12 atoms, 216 k-points, spin-polarised, 5 steps): 36 s on 16 vCPUs (AMD EPYC)"}, {"method": "r²SCAN+rVV10", "program": "our DFT code", "values": {"volume": 21.2, "a": 6.756, "b": 3.289, "c": 6.544, "β": 118.97}, "minus_measured": {"volume": -0.72, "a": -0.148, "b": -0.01, "c": -0.091, "β": -0.53}, "volume_above_measured_percent": -3.3, "magnetic_order": "antiferromagnetic", "vCPU_hours": 0.77, "longest_run": "Our DFT code, r²SCAN+rVV10 single point with band energies (12 atoms, 216 k-points, bands at 181 k-points, spin-polarised): 30 s on 16 vCPUs (AMD EPYC)"}, {"method": "SCAN", "program": "VASP 6.6.1", "values": {"volume": 22.39, "a": 6.919, "b": 3.287, "c": 6.766, "β": 119.2}, "minus_measured": {"volume": 0.47, "a": 0.015, "b": -0.012, "c": 0.131, "β": -0.3}, "volume_above_measured_percent": 2.2, "magnetic_order": "antiferromagnetic"}], "functionals with a Hubbard U": [{"method": "r²SCAN+U+rVV10", "program": "our DFT code", "values": {"volume": 21.13, "a": 6.709, "b": 3.296, "c": 6.517, "β": 118.4}, "minus_measured": {"volume": -0.79, "a": -0.195, "b": -0.003, "c": -0.118, "β": -1.1}, "volume_above_measured_percent": -3.6, "magnetic_order": "antiferromagnetic", "vCPU_hours": 1.1, "longest_run": "Our DFT code, r²SCAN+U+rVV10 relaxation (12 atoms, 216 k-points, spin-polarised, 5 steps): 50 s on 16 vCPUs (Intel Xeon)"}], "hybrid functionals": [{"method": "B3LYP", "program": "our DFT code", "caution": "Some of these results are doubtful; see the notes after them.", "values": {"volume": 45.65}, "minus_measured": {"volume": 23.73}, "volume_above_measured_percent": 108.3, "magnetic_order": "antiferromagnetic, undecided", "vCPU_hours": 8.2, "longest_run": "Our DFT code, B3LYP relaxation (3 atoms, 128 k-points, spin-polarised, 22 steps): 10 min on 16 vCPUs (Intel Xeon)", "notes_on_the_results": {"notes": ["Its relaxation moved far from the starting structure, so its bonding may differ from the real crystal's."]}}, {"method": "HSE06", "program": "our DFT code", "caution": "Some of these results are doubtful; see the notes after them.", "values": {"volume": 26.73, "a": 7.405, "b": 3.303, "c": 7.553, "β": 119.74}, "minus_measured": {"volume": 4.81, "a": 0.501, "b": 0.004, "c": 0.918, "β": 0.24}, "volume_above_measured_percent": 22.0, "magnetic_order": "antiferromagnetic, undecided", "vCPU_hours": 3.3, "longest_run": "Our DFT code, HSE06 single point (12 atoms, 32 k-points, spin-polarised): 3.5 min on 16 vCPUs (AMD EPYC)"}, {"method": "HSE06+D3", "program": "our DFT code", "values": {"volume": 21.14, "a": 6.798, "b": 3.289, "c": 6.514, "β": 119.43}, "minus_measured": {"volume": -0.78, "a": -0.106, "b": -0.01, "c": -0.121, "β": -0.07}, "volume_above_measured_percent": -3.6, "magnetic_order": "antiferromagnetic", "vCPU_hours": 2.5, "longest_run": "Our DFT code, HSE06+D3 single point (12 atoms, 32 k-points, spin-polarised): 3.1 min on 16 vCPUs (AMD EPYC)"}, {"method": "HSEsol", "program": "our DFT code", "values": {"volume": 23.12, "a": 6.883, "b": 3.273, "c": 6.966, "β": 117.9}, "minus_measured": {"volume": 1.2, "a": -0.021, "b": -0.026, "c": 0.331, "β": -1.6}, "volume_above_measured_percent": 5.5, "magnetic_order": "antiferromagnetic", "vCPU_hours": 8.8, "longest_run": "Our DFT code, HSEsol relaxation (12 atoms, 32 k-points, spin-polarised, 8 steps): 16 min on 16 vCPUs (AMD EPYC)"}, {"method": "PBE0", "program": "our DFT code", "caution": "Some of these results are doubtful; see the notes after them.", "values": {"volume": 26.58, "a": 7.337, "b": 3.302, "c": 7.533, "β": 119.11}, "minus_measured": {"volume": 4.66, "a": 0.433, "b": 0.003, "c": 0.898, "β": -0.39}, "volume_above_measured_percent": 21.2, "magnetic_order": "antiferromagnetic, undecided", "vCPU_hours": 3.2, "longest_run": "Our DFT code, PBE0 single point (12 atoms, 32 k-points, spin-polarised): 3.3 min on 16 vCPUs (AMD EPYC)"}, {"method": "r²SCAN0", "program": "our DFT code", "values": {"volume": 22.85, "a": 6.896, "b": 3.305, "c": 6.809, "β": 117.94}, "minus_measured": {"volume": 0.93, "a": -0.008, "b": 0.006, "c": 0.174, "β": -1.56}, "volume_above_measured_percent": 4.2, "magnetic_order": "antiferromagnetic, undecided", "vCPU_hours": 2.8, "longest_run": "Our DFT code, r²SCAN0 single point (12 atoms, 32 k-points, spin-polarised): 2.6 min on 16 vCPUs (AMD EPYC)"}, {"method": "r²SCANh", "program": "our DFT code", "values": {"volume": 22.88, "a": 6.947, "b": 3.298, "c": 6.834, "β": 118.73}, "minus_measured": {"volume": 0.96, "a": 0.043, "b": -0.001, "c": 0.199, "β": -0.77}, "volume_above_measured_percent": 4.4, "magnetic_order": "antiferromagnetic", "vCPU_hours": 2.8, "longest_run": "Our DFT code, r²SCANh relaxation (12 atoms, 32 k-points, spin-polarised, 6 steps): 2.6 min on 16 vCPUs (Intel Xeon)"}]}, "without_a_value": [{"methods": ["AM05 in VASP"], "why": "It gave no result. The electrons did not reach self-consistency."}, {"methods": ["r²SCAN-L in VASP"], "why": "It gave no result. The electrons settled in another state when the bands were calculated."}, {"methods": ["OFR2 in VASP"], "why": "Our set-up doesn't run it."}], "notes_on_the_results": {"notes_on_several_methods": [{"methods": ["BLYP", "PBE", "revPBE", "RPBE", "revTPSS", "B3LYP", "HSE06", "PBE0"], "note": "Its layers, chains or molecules are all but unbound in this functional, so its volume probably depends on where the relaxation stopped."}]}}